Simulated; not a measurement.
{"formula": "K2CrO4", "space_group": "Pnma", "property": "heat capacity and entropy", "units": {"standard entropy": "J/(K·mol of atoms)"}, "notes": ["A measured entropy includes any share of the spins and of the conduction electrons, and what expansion adds, which a value at a fixed volume leaves out.", "The starting structure is a measured one from the Crystallography Open Database, with 28 atoms in the primitive cell.", "A method without structure_from relaxed the crystal itself. Its time sums all of its runs on this crystal, with any search of magnetic orders. A method with structure_from starts from that ground state, whose runs its time leaves out, and so does one with relaxed_again_from, which then relaxes the crystal by its own method. Runs on elements and free atoms, which many crystals share, are mostly left out too. Machines differ, so like runs' times can differ severalfold. K-points are counted before symmetry."], "measured": [{"quantity": "standard entropy", "value": 28.57, "conditions": "at 298 K, by low-temperature calorimetry", "source": "assessed by Benalia et al., Journal of Physical and Chemical Reference Data, 2023"}], "calculated": {"learned potentials": [{"method": "PET-MAD, harmonic, on a structure that the potential relaxed and DFT didn't, at 298 K", "program": "the learned potential PET-MAD", "relaxed_again_from": "r²SCAN", "calculation": "harmonic phonons in a learned potential", "caution": "Some of these results are doubtful; see the notes after them.", "values": {"standard entropy": 28.2}, "minus_measured": {"standard entropy": -0.4}, "vCPU_hours": 0.16, "longest_run": "phonopy, phonon spectrum and thermal properties from given force constants (28 atoms): 2 s on 4 vCPUs (AMD EPYC)", "notes_on_the_results": {"notes": ["The mode of 5 cm⁻¹ at q = (0, 0, 1/2) is within the calculation's noise of zero, and so might be imaginary."]}}]}, "without_a_value": [{"methods": ["harmonic phonons (functional: r2SCAN), on r²SCAN"], "why": "It ran, and gave no value of this that we count. Its report says: Stability: not settled. The lowest mode is 4i cm⁻¹ at q = (0, 0, 1/5). That is within the calculation's noise of zero. It has 38% of its kinetic energy on K, 37% on O and 25% on Cr, and moves the atoms mostly along b."}, {"methods": ["harmonic phonons (functional: PBEsol), on r²SCAN", "harmonic phonons in a learned potential (potential: PET-OMAD), on r²SCAN", "harmonic phonons in a learned potential (potential: PET-OMat), on r²SCAN"], "why": "It ran, and gave no value of this that we count. Its report says: The following don't count as values, since they need every mode to be real."}]}